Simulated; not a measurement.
{"formula": "SrMn2As2", "space_group": "P-3m1", "property": "sound and Debye temperature", "units": {"Debye temperature": "K"}, "notes": ["The starting structure is a calculated one from the Materials Project, with 5 atoms in the primitive cell.", "The ground states with a U are in PBE+U (U = 3.9 eV on Mn).", "Each ground state has the lowest of a few collinear magnetic orders, which needn't be the real crystal's.", "A method without structure_from relaxed the crystal itself. Its time sums all of its runs on this crystal, with any search of magnetic orders. A method with structure_from starts from that ground state, whose runs its time leaves out, and so does one with relaxed_again_from, which then relaxes the crystal by its own method. Runs on elements and free atoms, which many crystals share, are mostly left out too. Machines differ, so like runs' times can differ severalfold. K-points are counted before symmetry."], "measured": [{"quantity": "Debye temperature", "value": 303, "conditions": "a lower limit, as spin waves may contribute, from the low-temperature heat capacity, on a single crystal", "source": "Sangeetha et al., arXiv:1605.02052, 2016"}], "calculated": {"the local density approximation": [{"method": "LDA, from the elastic constants", "program": "our DFT code", "structure_from": "LDA", "calculation": "Christoffel's equation for sound", "magnetic_order_of_its_ground_state": "antiferromagnetic", "values": {"Debye temperature": 295}, "minus_measured": {"Debye temperature": -8}, "vCPU_hours": 3.5, "longest_run": "Our DFT code, LDA relaxation in a fixed cell for the elastic constants (5 atoms, 2,890 k-points, spin-polarised, 4 steps): 4.9 min on 16 vCPUs (Intel Xeon)"}], "GGAs": [{"method": "AM05, from the elastic constants", "program": "VASP 6.6.1", "structure_from": "AM05", "calculation": "Christoffel's equation for sound", "magnetic_order_of_its_ground_state": "antiferromagnetic", "values": {"Debye temperature": 291}, "minus_measured": {"Debye temperature": -12}}, {"method": "BLYP, from the elastic constants", "program": "our DFT code", "structure_from": "BLYP", "calculation": "Christoffel's equation for sound", "magnetic_order_of_its_ground_state": "antiferromagnetic", "values": {"Debye temperature": 291}, "minus_measured": {"Debye temperature": -12}, "vCPU_hours": 4.0, "longest_run": "Our DFT code, BLYP relaxation in a fixed cell for the elastic constants (5 atoms, 2,304 k-points, spin-polarised, 4 steps): 4.5 min on 16 vCPUs (Intel Xeon)"}, {"method": "PBE, from the elastic constants", "program": "our DFT code", "structure_from": "PBE", "calculation": "Christoffel's equation for sound", "magnetic_order_of_its_ground_state": "antiferromagnetic", "values": {"Debye temperature": 297}, "minus_measured": {"Debye temperature": -6}, "vCPU_hours": 3.5, "longest_run": "Our DFT code, PBE relaxation in a fixed cell for the elastic constants (5 atoms, 2,560 k-points, spin-polarised, 5 steps): 5.8 min on 16 vCPUs (Intel Xeon)"}, {"method": "PBEsol, from the elastic constants", "program": "our DFT code", "structure_from": "PBEsol", "calculation": "Christoffel's equation for sound", "magnetic_order_of_its_ground_state": "antiferromagnetic", "values": {"Debye temperature": 292}, "minus_measured": {"Debye temperature": -11}, "vCPU_hours": 2.8, "longest_run": "Our DFT code, PBEsol relaxation in a fixed cell for the elastic constants (5 atoms, 2,890 k-points, spin-polarised, 5 steps): 3.1 min on 16 vCPUs (AMD EPYC)"}, {"method": "revPBE, from the elastic constants", "program": "our DFT code", "structure_from": "revPBE", "calculation": "Christoffel's equation for sound", "magnetic_order_of_its_ground_state": "antiferromagnetic", "values": {"Debye temperature": 296}, "minus_measured": {"Debye temperature": -7}, "vCPU_hours": 3.0, "longest_run": "Our DFT code, revPBE relaxation in a fixed cell for the elastic constants (5 atoms, 2,304 k-points, spin-polarised, 5 steps): 5.4 min on 16 vCPUs (Intel Xeon)"}, {"method": "RPBE, from the elastic constants", "program": "our DFT code", "structure_from": "RPBE", "calculation": "Christoffel's equation for sound", "magnetic_order_of_its_ground_state": "antiferromagnetic", "values": {"Debye temperature": 295}, "minus_measured": {"Debye temperature": -8}, "vCPU_hours": 4.8, "longest_run": "Our DFT code, RPBE relaxation in a fixed cell for the elastic constants (5 atoms, 2,304 k-points, spin-polarised, 4 steps): 6.1 min on 16 vCPUs (Intel Xeon)"}], "GGAs with dispersion forces": [{"method": "BEEF-vdW, from the elastic constants", "program": "VASP 6.6.1", "structure_from": "BEEF-vdW", "calculation": "Christoffel's equation for sound", "magnetic_order_of_its_ground_state": "antiferromagnetic", "values": {"Debye temperature": 297}, "minus_measured": {"Debye temperature": -6}}, {"method": "optB86b-vdW, from the elastic constants", "program": "VASP 6.6.1", "structure_from": "optB86b-vdW", "calculation": "Christoffel's equation for sound", "magnetic_order_of_its_ground_state": "antiferromagnetic", "values": {"Debye temperature": 298}, "minus_measured": {"Debye temperature": -5}}, {"method": "optB88-vdW, from the elastic constants", "program": "VASP 6.6.1", "structure_from": "optB88-vdW", "calculation": "Christoffel's equation for sound", "magnetic_order_of_its_ground_state": "antiferromagnetic", "values": {"Debye temperature": 299}, "minus_measured": {"Debye temperature": -4}}, {"method": "PBE+D3, from the elastic constants", "program": "our DFT code", "structure_from": "PBE+D3", "calculation": "Christoffel's equation for sound", "magnetic_order_of_its_ground_state": "antiferromagnetic", "values": {"Debye temperature": 295}, "minus_measured": {"Debye temperature": -8}, "vCPU_hours": 5.3, "longest_run": "Our DFT code, PBE+D3 relaxation in a fixed cell for the elastic constants (5 atoms, 2,560 k-points, spin-polarised, 4 steps): 5.8 min on 16 vCPUs (Intel Xeon)"}, {"method": "rev-vdW-DF2, from the elastic constants", "program": "VASP 6.6.1", "structure_from": "rev-vdW-DF2", "calculation": "Christoffel's equation for sound", "magnetic_order_of_its_ground_state": "antiferromagnetic", "values": {"Debye temperature": 297}, "minus_measured": {"Debye temperature": -6}}, {"method": "revPBE+D3, from the elastic constants", "program": "our DFT code", "structure_from": "revPBE+D3", "calculation": "Christoffel's equation for sound", "magnetic_order_of_its_ground_state": "antiferromagnetic", "values": {"Debye temperature": 296}, "minus_measured": {"Debye temperature": -7}, "vCPU_hours": 3.7, "longest_run": "Our DFT code, revPBE+D3 relaxation in a fixed cell for the elastic constants (5 atoms, 2,560 k-points, spin-polarised, 4 steps): 5.6 min on 16 vCPUs (Intel Xeon)"}, {"method": "rVV10, from the elastic constants", "program": "VASP 6.6.1", "structure_from": "rVV10", "calculation": "Christoffel's equation for sound", "magnetic_order_of_its_ground_state": "antiferromagnetic", "values": {"Debye temperature": 292}, "minus_measured": {"Debye temperature": -11}}, {"method": "vdW-DF-cx, from the elastic constants", "program": "VASP 6.6.1", "structure_from": "vdW-DF-cx", "calculation": "Christoffel's equation for sound", "magnetic_order_of_its_ground_state": "antiferromagnetic", "values": {"Debye temperature": 296}, "minus_measured": {"Debye temperature": -7}}, {"method": "vdW-DF2, from the elastic constants", "program": "VASP 6.6.1", "structure_from": "vdW-DF2", "calculation": "Christoffel's equation for sound", "magnetic_order_of_its_ground_state": "antiferromagnetic", "values": {"Debye temperature": 284}, "minus_measured": {"Debye temperature": -19}}, {"method": "vdW-DF3-opt2, from the elastic constants", "program": "VASP 6.6.1", "structure_from": "vdW-DF3-opt2", "calculation": "Christoffel's equation for sound", "magnetic_order_of_its_ground_state": "antiferromagnetic", "values": {"Debye temperature": 295}, "minus_measured": {"Debye temperature": -8}}], "meta-GGAs": [{"method": "LAK, from the elastic constants", "program": "VASP 6.6.1", "structure_from": "LAK", "calculation": "Christoffel's equation for sound", "magnetic_order_of_its_ground_state": "antiferromagnetic", "values": {"Debye temperature": 319}, "minus_measured": {"Debye temperature": 16}}, {"method": "MS2, from the elastic constants", "program": "VASP 6.6.1", "structure_from": "MS2", "calculation": "Christoffel's equation for sound", "magnetic_order_of_its_ground_state": "antiferromagnetic", "values": {"Debye temperature": 315}, "minus_measured": {"Debye temperature": 12}}, {"method": "revTPSS, from the elastic constants", "program": "VASP 6.6.1", "structure_from": "revTPSS", "calculation": "Christoffel's equation for sound", "magnetic_order_of_its_ground_state": "antiferromagnetic", "values": {"Debye temperature": 301}, "minus_measured": {"Debye temperature": -2}}, {"method": "r²SCAN+rVV10, from the elastic constants", "program": "our DFT code", "structure_from": "r²SCAN+rVV10", "calculation": "Christoffel's equation for sound", "magnetic_order_of_its_ground_state": "antiferromagnetic", "values": {"Debye temperature": 324}, "minus_measured": {"Debye temperature": 21}, "vCPU_hours": 4.5, "longest_run": "Our DFT code, r²SCAN+rVV10 relaxation in a fixed cell for the elastic constants (5 atoms, 2,560 k-points, spin-polarised, 4 steps): 5.2 min on 16 vCPUs (AMD EPYC)"}, {"method": "r²SCAN, from the elastic constants", "program": "our DFT code", "structure_from": "r²SCAN", "calculation": "Christoffel's equation for sound", "magnetic_order_of_its_ground_state": "antiferromagnetic", "values": {"Debye temperature": 321}, "minus_measured": {"Debye temperature": 18}, "vCPU_hours": 5.7, "longest_run": "Our DFT code, r²SCAN relaxation in a fixed cell for the elastic constants (5 atoms, 2,560 k-points, spin-polarised, 4 steps): 9.3 min on 16 vCPUs (Intel Xeon)"}, {"method": "r²SCAN, from the elastic constants", "program": "VASP 6.6.1", "structure_from": "r²SCAN", "calculation": "Christoffel's equation for sound", "magnetic_order_of_its_ground_state": "antiferromagnetic", "values": {"Debye temperature": 320}, "minus_measured": {"Debye temperature": 17}}, {"method": "SCAN, from the elastic constants", "program": "VASP 6.6.1", "structure_from": "SCAN", "calculation": "Christoffel's equation for sound", "magnetic_order_of_its_ground_state": "antiferromagnetic", "values": {"Debye temperature": 320}, "minus_measured": {"Debye temperature": 17}}], "functionals with a Hubbard U": [{"method": "PBE+U, from the elastic constants", "program": "our DFT code", "structure_from": "PBE+U", "calculation": "Christoffel's equation for sound", "magnetic_order_of_its_ground_state": "antiferromagnetic", "values": {"Debye temperature": 306}, "minus_measured": {"Debye temperature": 3}, "vCPU_hours": 0.36, "longest_run": "Our DFT code, PBE+U relaxation in a fixed cell for the elastic constants (5 atoms, 450 k-points, spin-polarised, 3 steps): 20 s on 16 vCPUs (AMD EPYC)"}], "hybrid functionals": [{"method": "B3LYP, from the polycrystal's moduli", "program": "our DFT code", "structure_from": "B3LYP", "calculation": "small strains in a hybrid", "magnetic_order_of_its_ground_state": "antiferromagnetic", "notes": ["Our DFT code strained the relaxed crystal in B3LYP. Its stresses aren't corrected for its coarse k-mesh, since we make no such correction for a magnetic insulator."], "values": {"Debye temperature": 312}, "minus_measured": {"Debye temperature": 9}, "vCPU_hours": 0.82, "longest_run": "Our DFT code, B3LYP relaxation in a fixed cell for the elastic constants (5 atoms, 75 k-points, spin-polarised, 4 steps): 67 s on 16 vCPUs (Intel Xeon)"}, {"method": "HSE06, from the polycrystal's moduli", "program": "our DFT code", "structure_from": "HSE06", "calculation": "small strains in HSE06", "magnetic_order_of_its_ground_state": "antiferromagnetic", "notes": ["Our DFT code strained the relaxed crystal in HSE06. Its stresses aren't corrected for its coarse k-mesh, since we make no such correction for a magnetic insulator."], "values": {"Debye temperature": 322}, "minus_measured": {"Debye temperature": 19}, "vCPU_hours": 0.72, "longest_run": "Our DFT code, HSE06 relaxation in a fixed cell for the elastic constants (5 atoms, 75 k-points, spin-polarised, 3 steps): 54 s on 16 vCPUs (Intel Xeon)"}, {"method": "HSEsol, from the polycrystal's moduli", "program": "our DFT code", "structure_from": "HSEsol", "calculation": "small strains in a hybrid", "magnetic_order_of_its_ground_state": "antiferromagnetic", "notes": ["Our DFT code strained the relaxed crystal in HSEsol. Its stresses aren't corrected for its coarse k-mesh, since we make no such correction for a magnetic insulator."], "values": {"Debye temperature": 329}, "minus_measured": {"Debye temperature": 26}, "vCPU_hours": 4.9, "longest_run": "Our DFT code, HSEsol relaxation in a fixed cell for the elastic constants (5 atoms, 75 k-points, spin-polarised, 4 steps): 8.3 min on 16 vCPUs (Intel Xeon)"}, {"method": "PBE0, from the polycrystal's moduli", "program": "our DFT code", "structure_from": "PBE0", "calculation": "small strains in a hybrid", "magnetic_order_of_its_ground_state": "antiferromagnetic", "notes": ["Our DFT code strained the relaxed crystal in PBE0. Its stresses aren't corrected for its coarse k-mesh, since we make no such correction for a magnetic insulator."], "values": {"Debye temperature": 323}, "minus_measured": {"Debye temperature": 20}, "vCPU_hours": 0.79, "longest_run": "Our DFT code, PBE0 relaxation in a fixed cell for the elastic constants (5 atoms, 75 k-points, spin-polarised, 2 steps): 46 s on 16 vCPUs (Intel Xeon)"}, {"method": "r²SCAN0, from the polycrystal's moduli", "program": "our DFT code", "structure_from": "r²SCAN0", "calculation": "small strains in a hybrid", "magnetic_order_of_its_ground_state": "antiferromagnetic", "notes": ["Our DFT code strained the relaxed crystal in r²SCAN0. Its stresses aren't corrected for its coarse k-mesh, since we make no such correction for a magnetic insulator."], "values": {"Debye temperature": 332}, "minus_measured": {"Debye temperature": 29}, "vCPU_hours": 1.0, "longest_run": "Our DFT code, r²SCAN0 relaxation in a fixed cell for the elastic constants (5 atoms, 75 k-points, spin-polarised, 4 steps): 87 s on 16 vCPUs (Intel Xeon)"}, {"method": "r²SCANh, from the polycrystal's moduli", "program": "our DFT code", "structure_from": "r²SCANh", "calculation": "small strains in a hybrid", "magnetic_order_of_its_ground_state": "antiferromagnetic", "notes": ["Our DFT code strained the relaxed crystal in r²SCANh. Its stresses aren't corrected for its coarse k-mesh, since we make no such correction for a magnetic insulator."], "values": {"Debye temperature": 328}, "minus_measured": {"Debye temperature": 25}, "vCPU_hours": 0.52, "longest_run": "Our DFT code, r²SCANh relaxation in a fixed cell for the elastic constants (5 atoms, 75 k-points, spin-polarised, 4 steps): 29 s on 16 vCPUs (AMD EPYC)"}]}, "without_a_value": [{"methods": ["small strains in HSE06, on HSE06+D3 in our DFT code"], "why": "It ran, and gave no value of this that we count. Its report says: There are no reliable elastic constants in HSE06+D3. The different strains' stresses disagree too much to give reliable elastic constants. "}, {"methods": ["Christoffel's equation for sound, on r²SCAN+D4 in our DFT code"], "why": "It ran, and gave no value of this that we count. Its report says: Sound, from the elastic constants by our DFT code's r²SCAN+D4: not settled. By the program dftd4, D4's coefficients change steeply with the strain, as they do at a step in that term, so the stresses give no reliable elastic constants."}, {"methods": ["Christoffel's equation for sound, on OFR2 in VASP"], "why": "Our set-up doesn't run it: It has no ground state to start from. The electrons did not reach self-consistency."}]}